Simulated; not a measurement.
{"formula": "Sr2CuO2Cl2", "space_group": "I4/mmm", "property": "magnetic order and moments", "units": {"spin moment of Cu": "μB"}, "notes": ["A real order can be non-collinear, or repeat over a longer distance than any of the few arrangements that are calculated.", "An ordered moment that is measured by neutrons includes the orbital part, and in an antiferromagnet is lowered by zero-point fluctuations of the spins, while a calculated one is the spin within a sphere.", "An atom's calculated moment is the spin within a sphere whose radius is about 0.4 of its shortest bond. That isn't what is measured: in an ionic crystal it leaves out part of the ion's spin, a tenth in one test. So no difference from a measured moment is worked out.", "A calculated order is given here only by its sort, so an antiferromagnetic one may have another pattern than the measured one.", "The measured volume is a single paper's, mostly at room temperature, and other papers' can differ from it by 1 or 2%.", "A ground state's magnetic order is among collinear orders.", "A ground state's spin moment of Cu is of the spin within an atomic sphere.", "A hybrid's magnetic order is among a few collinear orders from r²SCAN's search.", "The starting structure is a measured one from the Crystallography Open Database, with 7 atoms in the primitive cell.", "The ground states with a U are in r²SCAN+U (U = 3 eV on Cu).", "Each ground state has the lowest of a few collinear magnetic orders, which needn't be the real crystal's.", "A method without structure_from relaxed the crystal itself. Its time sums all of its runs on this crystal, with any search of magnetic orders. A method with structure_from starts from that ground state, whose runs its time leaves out, and so does one with relaxed_again_from, which then relaxes the crystal by its own method. Runs on elements and free atoms, which many crystals share, are mostly left out too. Machines differ, so like runs' times can differ severalfold. K-points are counted before symmetry."], "measured": [{"quantity": "magnetic order", "value": "antiferromagnetic", "conditions": "with collinear moments, down to 10 K", "source": "quoted by Boulanger et al., Nature Communications, 2020"}, {"quantity": "ordered moment of Cu", "value": 0.34, "conditions": "at a low temperature, by neutron scattering", "source": "quoted by Tranquada, arXiv:cond-mat/0512115, 2005"}], "calculated": {"the local density approximation": [{"method": "LDA", "program": "dft", "values": {"magnetic order": "none", "spin moment of Cu": 0.0}, "volume_above_measured_percent": -7.2, "vCPU_hours": 0.19, "longest_run": "LDA single point (14 atoms, 100 k-points, spin-polarised, light settings): 26 s on 4 vCPUs (Intel Xeon)"}], "GGAs": [{"method": "BLYP", "program": "dft", "values": {"magnetic order": "none", "spin moment of Cu": 0.0}, "volume_above_measured_percent": 13.5, "vCPU_hours": 0.52, "longest_run": "BLYP relaxation (7 atoms, 400 k-points, spin-polarised, 18 steps): 58 s on 4 vCPUs (Intel Xeon)"}, {"method": "PBE", "program": "dft", "values": {"magnetic order": "none", "spin moment of Cu": 0.0}, "volume_above_measured_percent": 4.2, "vCPU_hours": 0.27, "longest_run": "PBE relaxation (7 atoms, 400 k-points, spin-polarised, 6 steps): 29 s on 4 vCPUs (Intel Xeon)"}, {"method": "PBEsol", "program": "dft", "values": {"magnetic order": "none", "spin moment of Cu": 0.0}, "volume_above_measured_percent": -2.7, "vCPU_hours": 0.21, "longest_run": "PBEsol relaxation (7 atoms, 400 k-points, spin-polarised, 7 steps): 28 s on 4 vCPUs (Intel Xeon)"}, {"method": "revPBE", "program": "dft", "caution": "Some of these results are doubtful; see the notes after them.", "values": {"magnetic order": "none", "spin moment of Cu": 0.0}, "volume_above_measured_percent": 33.2, "vCPU_hours": 3.3, "longest_run": "revPBE relaxation (14 atoms, 280 k-points, spin-polarised, 4 steps): 3.5 min on 16 vCPUs (AMD EPYC)", "notes_on_the_results": {"notes": ["Its relaxation moved far from the starting structure, so its bonding may differ from the real crystal's."]}}, {"method": "RPBE", "program": "dft", "caution": "Some of these results are doubtful; see the notes after them.", "values": {"magnetic order": "none", "spin moment of Cu": 0.0}, "volume_above_measured_percent": 28.0, "vCPU_hours": 4.2, "longest_run": "RPBE relaxation (14 atoms, 280 k-points, spin-polarised, 4 steps): 6.0 min on 16 vCPUs (Intel Xeon)", "notes_on_the_results": {"notes": ["Its relaxation moved far from the starting structure, so its bonding may differ from the real crystal's."]}}], "GGAs with dispersion forces": [{"method": "PBE+D3", "program": "dft", "values": {"magnetic order": "none", "spin moment of Cu": 0.0}, "volume_above_measured_percent": -0.9, "vCPU_hours": 0.19, "longest_run": "PBE+D3 single point (7 atoms, 800 k-points, spin-polarised): 28 s on 4 vCPUs (Intel Xeon)"}, {"method": "revPBE+D3", "program": "dft", "values": {"magnetic order": "none", "spin moment of Cu": 0.0}, "volume_above_measured_percent": -0.8, "vCPU_hours": 0.2, "longest_run": "revPBE+D3 single point (7 atoms, 800 k-points, spin-polarised): 29 s on 4 vCPUs (Intel Xeon)"}], "meta-GGAs": [{"method": "r²SCAN", "program": "dft", "values": {"magnetic order": "antiferromagnetic", "spin moment of Cu": 0.5}, "volume_above_measured_percent": 0.3, "vCPU_hours": 0.72, "longest_run": "r²SCAN single point with band energies (14 atoms, 200 k-points, bands at 106 k-points, spin-polarised): 26 s on 16 vCPUs (AMD EPYC)"}, {"method": "r²SCAN+D3", "program": "dft", "values": {"magnetic order": "antiferromagnetic", "spin moment of Cu": 0.5}, "volume_above_measured_percent": -1.7, "vCPU_hours": 0.77, "longest_run": "r²SCAN+D3 single point (7 atoms, 800 k-points, spin-polarised): 32 s on 4 vCPUs (Intel Xeon)"}, {"method": "r²SCAN+D4", "program": "dft", "values": {"magnetic order": "antiferromagnetic", "spin moment of Cu": 0.5}, "volume_above_measured_percent": -0.9, "vCPU_hours": 0.79, "longest_run": "r²SCAN+D4 single point with band energies (14 atoms, 200 k-points, bands at 34 k-points, spin-polarised): 33 s on 16 vCPUs (Intel Xeon)"}, {"method": "r²SCAN+rVV10", "program": "dft", "values": {"magnetic order": "antiferromagnetic", "spin moment of Cu": 0.5}, "volume_above_measured_percent": -1.7, "vCPU_hours": 0.74, "longest_run": "r²SCAN+rVV10 single point (14 atoms, 72 k-points, spin-polarised, light settings): 15 s on 4 vCPUs (Intel Xeon)"}], "functionals with a Hubbard U": [{"method": "r²SCAN+U", "program": "dft", "values": {"magnetic order": "antiferromagnetic", "spin moment of Cu": 0.58}, "volume_above_measured_percent": 0.4, "vCPU_hours": 0.47, "longest_run": "r²SCAN+U single point (7 atoms, 800 k-points, spin-polarised): 21 s on 4 vCPUs (Intel Xeon)"}], "hybrid functionals": [{"method": "B3LYP", "program": "dft", "qualified_as": {"magnetic order": "its energy against the other sort of order wasn't established"}, "values": {"magnetic order": "antiferromagnetic", "spin moment of Cu": 0.62}, "volume_above_measured_percent": 6.9, "vCPU_hours": 24, "longest_run": "B3LYP relaxation (7 atoms, 64 k-points, spin-polarised, 8 steps): 46 min on 16 vCPUs (AMD EPYC)"}, {"method": "HSE06", "program": "dft", "values": {"magnetic order": "antiferromagnetic", "spin moment of Cu": 0.67}, "volume_above_measured_percent": 1.8, "vCPU_hours": 7.1, "longest_run": "HSE06 single point (7 atoms, 64 k-points, spin-polarised): 17 min on 16 vCPUs (AMD EPYC)"}, {"method": "HSE06+D3", "program": "dft", "values": {"magnetic order": "antiferromagnetic", "spin moment of Cu": 0.67}, "volume_above_measured_percent": -4.2, "vCPU_hours": 8.5, "longest_run": "HSE06+D3 single point (7 atoms, 64 k-points, spin-polarised): 18 min on 16 vCPUs (AMD EPYC)"}, {"method": "HSEsol", "program": "dft", "values": {"magnetic order": "antiferromagnetic", "spin moment of Cu": 0.66}, "volume_above_measured_percent": -3.2, "vCPU_hours": 23, "longest_run": "HSEsol relaxation (7 atoms, 64 k-points, spin-polarised, 7 steps): 40 min on 16 vCPUs (AMD EPYC)"}, {"method": "PBE0", "program": "dft", "values": {"magnetic order": "antiferromagnetic", "spin moment of Cu": 0.68}, "volume_above_measured_percent": 1.4, "vCPU_hours": 9.3, "longest_run": "PBE0 single point (7 atoms, 64 k-points, spin-polarised): 21 min on 16 vCPUs (Intel Xeon)"}, {"method": "r²SCAN0", "program": "dft", "values": {"magnetic order": "antiferromagnetic", "spin moment of Cu": 0.73}, "volume_above_measured_percent": -0.6, "vCPU_hours": 7.6, "longest_run": "r²SCAN0 single point (7 atoms, 64 k-points, spin-polarised): 11 min on 16 vCPUs (AMD EPYC)"}, {"method": "r²SCANh", "program": "dft", "qualified_as": {"magnetic order": "its energy against the other sort of order wasn't established"}, "values": {"magnetic order": "antiferromagnetic", "spin moment of Cu": 0.62}, "volume_above_measured_percent": -0.1, "vCPU_hours": 15, "longest_run": "r²SCANh relaxation (7 atoms, 64 k-points, spin-polarised, 4 steps): 21 min on 16 vCPUs (AMD EPYC)"}]}}